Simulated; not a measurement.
{"formula": "Cs3Bi2Br9", "space_group": "P-3m1", "property": "cell", "units": {"volume": "Å³ per atom", "a": "Å", "c": "Å"}, "notes": ["The measured volume is a single paper's, mostly at room temperature, and other papers' can differ from it by 1 or 2%.", "A calculated cell leaves out zero-point and thermal expansion, unless its method names them.", "The starting structure is a measured one from the Crystallography Open Database, with 14 atoms in the primitive cell.", "A method without structure_from relaxed the crystal itself. Its time sums all of its runs on this crystal, with any search of magnetic orders. A method with structure_from starts from that ground state, whose runs its time leaves out, and so does one with relaxed_again_from, which then relaxes the crystal by its own method. Runs on elements and free atoms, which many crystals share, are mostly left out too. Machines differ, so like runs' times can differ severalfold. K-points are counted before symmetry."], "measured": [{"quantity": "volume", "value": 38.79, "conditions": "at an unlisted temperature", "source": "Lazarini, Acta Crystallographica B 33, 2961, 1977; COD 2106376"}, {"quantity": "a", "value": 7.972, "conditions": "at an unlisted temperature", "source": "Lazarini, Acta Crystallographica B 33, 2961, 1977; COD 2106376"}, {"quantity": "c", "value": 9.867, "conditions": "at an unlisted temperature", "source": "Lazarini, Acta Crystallographica B 33, 2961, 1977; COD 2106376"}], "calculated": {"the local density approximation": [{"method": "LDA", "program": "our DFT code", "values": {"volume": 35.06, "a": 7.688, "c": 9.591}, "minus_measured": {"volume": -3.73, "a": -0.284, "c": -0.276}, "volume_above_measured_percent": -9.6, "vCPU_hours": 0.07, "longest_run": "Our DFT code, LDA relaxation (14 atoms, 18 k-points, 7 steps): 11 s on 4 vCPUs (AMD EPYC)"}], "GGAs": [{"method": "AM05", "program": "VASP 6.6.1", "values": {"volume": 41.21, "a": 8.15, "c": 10.028}, "minus_measured": {"volume": 2.42, "a": 0.178, "c": 0.161}, "volume_above_measured_percent": 6.2}, {"method": "BLYP", "program": "our DFT code", "values": {"volume": 46.35, "a": 8.476, "c": 10.431}, "minus_measured": {"volume": 7.56, "a": 0.504, "c": 0.564}, "volume_above_measured_percent": 19.5, "vCPU_hours": 0.082, "longest_run": "Our DFT code, BLYP relaxation (14 atoms, 18 k-points, 8 steps): 15 s on 4 vCPUs (AMD EPYC)"}, {"method": "PBE", "program": "VASP 6.6.1", "values": {"volume": 42.1, "a": 8.204, "c": 10.113}, "minus_measured": {"volume": 3.31, "a": 0.232, "c": 0.246}, "volume_above_measured_percent": 8.5}, {"method": "PBE", "program": "our DFT code", "values": {"volume": 42.18, "a": 8.208, "c": 10.12}, "minus_measured": {"volume": 3.39, "a": 0.236, "c": 0.253}, "volume_above_measured_percent": 8.7, "vCPU_hours": 0.08, "longest_run": "Our DFT code, PBE relaxation (14 atoms, 18 k-points, 8 steps): 15 s on 4 vCPUs (AMD EPYC)"}, {"method": "PBEsol", "program": "our DFT code", "values": {"volume": 38.04, "a": 7.916, "c": 9.814}, "minus_measured": {"volume": -0.75, "a": -0.056, "c": -0.053}, "volume_above_measured_percent": -1.9, "vCPU_hours": 0.082, "longest_run": "Our DFT code, PBEsol single point with band energies (14 atoms, 18 k-points, bands at 45 k-points): 15 s on 4 vCPUs (AMD EPYC)"}, {"method": "PBEsol", "program": "VASP 6.6.1", "values": {"volume": 37.98, "a": 7.912, "c": 9.809}, "minus_measured": {"volume": -0.81, "a": -0.06, "c": -0.058}, "volume_above_measured_percent": -2.1}, {"method": "revPBE", "program": "our DFT code", "values": {"volume": 47.04, "a": 8.521, "c": 10.473}, "minus_measured": {"volume": 8.25, "a": 0.549, "c": 0.606}, "volume_above_measured_percent": 21.3, "vCPU_hours": 0.13, "longest_run": "Our DFT code, revPBE relaxation (14 atoms, 18 k-points, 10 steps): 22 s on 4 vCPUs (AMD EPYC)"}, {"method": "RPBE", "program": "our DFT code", "values": {"volume": 47.7, "a": 8.561, "c": 10.521}, "minus_measured": {"volume": 8.91, "a": 0.589, "c": 0.654}, "volume_above_measured_percent": 23.0, "vCPU_hours": 0.099, "longest_run": "Our DFT code, RPBE single point with band energies (14 atoms, 18 k-points, bands at 35 k-points): 19 s on 4 vCPUs (AMD EPYC)"}], "GGAs with dispersion forces": [{"method": "BEEF-vdW", "program": "VASP 6.6.1", "values": {"volume": 43.22, "a": 8.272, "c": 10.212}, "minus_measured": {"volume": 4.43, "a": 0.3, "c": 0.345}, "volume_above_measured_percent": 11.4}, {"method": "optB86b-vdW", "program": "VASP 6.6.1", "values": {"volume": 38.01, "a": 7.91, "c": 9.82}, "minus_measured": {"volume": -0.78, "a": -0.062, "c": -0.047}, "volume_above_measured_percent": -2.0}, {"method": "optB88-vdW", "program": "VASP 6.6.1", "values": {"volume": 38.38, "a": 7.935, "c": 9.855}, "minus_measured": {"volume": -0.41, "a": -0.037, "c": -0.012}, "volume_above_measured_percent": -1.1}, {"method": "PBE+D3", "program": "our DFT code", "values": {"volume": 38.85, "a": 7.972, "c": 9.884}, "minus_measured": {"volume": 0.06, "a": 0.0, "c": 0.017}, "volume_above_measured_percent": 0.2, "vCPU_hours": 0.077, "longest_run": "Our DFT code, PBE+D3 single point (14 atoms, 18 k-points, spin-polarised): 13 s on 4 vCPUs (AMD EPYC)"}, {"method": "rev-vdW-DF2", "program": "VASP 6.6.1", "values": {"volume": 38.25, "a": 7.927, "c": 9.841}, "minus_measured": {"volume": -0.54, "a": -0.045, "c": -0.026}, "volume_above_measured_percent": -1.4}, {"method": "revPBE+D3", "program": "our DFT code", "values": {"volume": 39.69, "a": 8.033, "c": 9.944}, "minus_measured": {"volume": 0.9, "a": 0.061, "c": 0.077}, "volume_above_measured_percent": 2.3, "vCPU_hours": 0.099, "longest_run": "Our DFT code, revPBE+D3 relaxation (14 atoms, 18 k-points, 7 steps): 18 s on 4 vCPUs (AMD EPYC)"}, {"method": "rVV10", "program": "VASP 6.6.1", "values": {"volume": 38.36, "a": 7.927, "c": 9.87}, "minus_measured": {"volume": -0.43, "a": -0.045, "c": 0.003}, "volume_above_measured_percent": -1.1}, {"method": "vdW-DF-cx", "program": "VASP 6.6.1", "values": {"volume": 38.1, "a": 7.921, "c": 9.819}, "minus_measured": {"volume": -0.69, "a": -0.051, "c": -0.048}, "volume_above_measured_percent": -1.8}, {"method": "vdW-DF2", "program": "VASP 6.6.1", "values": {"volume": 41.83, "a": 8.167, "c": 10.138}, "minus_measured": {"volume": 3.04, "a": 0.195, "c": 0.271}, "volume_above_measured_percent": 7.8}, {"method": "vdW-DF3-opt2", "program": "VASP 6.6.1", "values": {"volume": 37.6, "a": 7.879, "c": 9.791}, "minus_measured": {"volume": -1.19, "a": -0.093, "c": -0.076}, "volume_above_measured_percent": -3.1}], "meta-GGAs": [{"method": "LAK", "program": "VASP 6.6.1", "values": {"volume": 39.55, "a": 8.01, "c": 9.965}, "minus_measured": {"volume": 0.76, "a": 0.038, "c": 0.098}, "volume_above_measured_percent": 2.0}, {"method": "MS2", "program": "VASP 6.6.1", "values": {"volume": 39.8, "a": 8.047, "c": 9.938}, "minus_measured": {"volume": 1.01, "a": 0.075, "c": 0.071}, "volume_above_measured_percent": 2.6}, {"method": "revTPSS", "program": "VASP 6.6.1", "values": {"volume": 41.01, "a": 8.134, "c": 10.02}, "minus_measured": {"volume": 2.22, "a": 0.162, "c": 0.153}, "volume_above_measured_percent": 5.7}, {"method": "r²SCAN", "program": "our DFT code", "values": {"volume": 39.74, "a": 8.039, "c": 9.939}, "minus_measured": {"volume": 0.95, "a": 0.067, "c": 0.072}, "volume_above_measured_percent": 2.4, "vCPU_hours": 0.22, "longest_run": "Our DFT code, r²SCAN single point with band energies (14 atoms, 18 k-points, bands at 50 k-points): 25 s on 16 vCPUs (AMD EPYC)"}, {"method": "r²SCAN", "program": "VASP 6.6.1", "values": {"volume": 39.68, "a": 8.035, "c": 9.935}, "minus_measured": {"volume": 0.89, "a": 0.063, "c": 0.068}, "volume_above_measured_percent": 2.3}, {"method": "r²SCAN", "program": "ABINIT 10.8.3", "values": {"volume": 39.75, "a": 8.04, "c": 9.943}, "minus_measured": {"volume": 0.96, "a": 0.068, "c": 0.076}, "volume_above_measured_percent": 2.5}, {"method": "r²SCAN+D3", "program": "our DFT code", "values": {"volume": 38.38, "a": 7.939, "c": 9.844}, "minus_measured": {"volume": -0.41, "a": -0.033, "c": -0.023}, "volume_above_measured_percent": -1.0, "vCPU_hours": 0.18, "longest_run": "Our DFT code, r²SCAN+D3 single point (14 atoms, 18 k-points, spin-polarised): 22 s on 4 vCPUs (AMD EPYC)"}, {"method": "r²SCAN+D4", "program": "our DFT code", "values": {"volume": 38.8, "a": 7.97, "c": 9.875}, "minus_measured": {"volume": 0.01, "a": -0.002, "c": 0.008}, "volume_above_measured_percent": 0.0, "vCPU_hours": 0.14, "longest_run": "Our DFT code, r²SCAN+D4 single point (14 atoms, 18 k-points, spin-polarised): 21 s on 4 vCPUs (AMD EPYC)"}, {"method": "r²SCAN+rVV10", "program": "our DFT code", "values": {"volume": 37.79, "a": 7.896, "c": 9.798}, "minus_measured": {"volume": -1.0, "a": -0.076, "c": -0.069}, "volume_above_measured_percent": -2.6, "vCPU_hours": 0.19, "longest_run": "Our DFT code, r²SCAN+rVV10 relaxation (14 atoms, 18 k-points, 8 steps): 33 s on 4 vCPUs (AMD EPYC)"}, {"method": "r²SCAN-L", "program": "VASP 6.6.1", "values": {"volume": 39.23, "a": 8, "c": 9.909}, "minus_measured": {"volume": 0.44, "a": 0.028, "c": 0.042}, "volume_above_measured_percent": 1.1}, {"method": "SCAN", "program": "VASP 6.6.1", "values": {"volume": 38.97, "a": 7.984, "c": 9.884}, "minus_measured": {"volume": 0.18, "a": 0.012, "c": 0.017}, "volume_above_measured_percent": 0.5}], "hybrid functionals": [{"method": "B3LYP", "program": "our DFT code", "values": {"volume": 44.37, "a": 8.357, "c": 10.272}, "minus_measured": {"volume": 5.58, "a": 0.385, "c": 0.405}, "volume_above_measured_percent": 14.4, "vCPU_hours": 0.78, "longest_run": "Our DFT code, B3LYP relaxation (14 atoms, 18 k-points, 7 steps): 2.1 min on 16 vCPUs (AMD EPYC)"}, {"method": "HSE06", "program": "our DFT code", "values": {"volume": 41.22, "a": 8.15, "c": 10.031}, "minus_measured": {"volume": 2.43, "a": 0.178, "c": 0.164}, "volume_above_measured_percent": 6.3, "vCPU_hours": 1.1, "longest_run": "Our DFT code, HSE06 relaxation (14 atoms, 18 k-points, 7 steps): 3.3 min on 16 vCPUs (Intel Xeon)"}, {"method": "HSE06", "program": "VASP 6.6.1", "values": {"volume": 41.12, "a": 8.138, "c": 10.035}, "minus_measured": {"volume": 2.33, "a": 0.166, "c": 0.168}, "volume_above_measured_percent": 6.0}, {"method": "HSE06+D3", "program": "our DFT code", "values": {"volume": 37.33, "a": 7.865, "c": 9.756}, "minus_measured": {"volume": -1.46, "a": -0.107, "c": -0.111}, "volume_above_measured_percent": -3.8, "vCPU_hours": 0.54, "longest_run": "Our DFT code, HSE06+D3 relaxation (14 atoms, 18 k-points, 5 steps): 67 s on 16 vCPUs (Intel Xeon)"}, {"method": "HSEsol", "program": "our DFT code", "values": {"volume": 38.24, "a": 7.938, "c": 9.809}, "minus_measured": {"volume": -0.55, "a": -0.034, "c": -0.058}, "volume_above_measured_percent": -1.4, "vCPU_hours": 1.4, "longest_run": "Our DFT code, HSEsol relaxation (14 atoms, 18 k-points, 6 steps): 3.2 min on 16 vCPUs (AMD EPYC)"}, {"method": "PBE0", "program": "our DFT code", "values": {"volume": 41.18, "a": 8.149, "c": 10.025}, "minus_measured": {"volume": 2.39, "a": 0.177, "c": 0.158}, "volume_above_measured_percent": 6.2, "vCPU_hours": 0.68, "longest_run": "Our DFT code, PBE0 relaxation (14 atoms, 18 k-points, 7 steps): 1.8 min on 16 vCPUs (Intel Xeon)"}, {"method": "r²SCAN0", "program": "our DFT code", "values": {"volume": 39.46, "a": 8.022, "c": 9.914}, "minus_measured": {"volume": 0.67, "a": 0.05, "c": 0.047}, "volume_above_measured_percent": 1.7, "vCPU_hours": 0.53, "longest_run": "Our DFT code, r²SCAN0 relaxation (14 atoms, 18 k-points, 5 steps): 58 s on 16 vCPUs (AMD EPYC)"}, {"method": "r²SCANh", "program": "our DFT code", "values": {"volume": 39.62, "a": 8.032, "c": 9.928}, "minus_measured": {"volume": 0.83, "a": 0.06, "c": 0.061}, "volume_above_measured_percent": 2.1, "vCPU_hours": 0.73, "longest_run": "Our DFT code, r²SCANh relaxation (14 atoms, 18 k-points, 5 steps): 90 s on 16 vCPUs (AMD EPYC)"}]}, "without_a_value": [{"methods": ["OFR2 in VASP"], "why": "Our set-up doesn't run it."}]}